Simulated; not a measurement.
{"formula": "Cu2MgSiS4", "space_group": "Pmn2_1", "property": "cell", "units": {"volume": "Å³ per atom", "a": "Å", "b": "Å", "c": "Å"}, "notes": ["The measured volume is a single paper's, mostly at room temperature, and other papers' can differ from it by 1 or 2%.", "A calculated cell leaves out zero-point and thermal expansion, unless its method names them.", "The starting structure is a measured one from the Crystallography Open Database, with 16 atoms in the primitive cell.", "A method without structure_from relaxed the crystal itself. Its time sums all of its runs on this crystal, with any search of magnetic orders. A method with structure_from starts from that ground state, whose runs its time leaves out, and so does one with relaxed_again_from, which then relaxes the crystal by its own method. Runs on elements and free atoms, which many crystals share, are mostly left out too. Machines differ, so like runs' times can differ severalfold. K-points are counted before symmetry."], "measured": [{"quantity": "volume", "value": 18.83, "conditions": "at an unlisted temperature", "source": "Liu et al., Journal of Solid State Chemistry, 2013; COD 1562593"}, {"quantity": "a", "value": 7.563, "conditions": "at an unlisted temperature", "source": "Liu et al., Journal of Solid State Chemistry, 2013; COD 1562593"}, {"quantity": "b", "value": 6.448, "conditions": "at an unlisted temperature", "source": "Liu et al., Journal of Solid State Chemistry, 2013; COD 1562593"}, {"quantity": "c", "value": 6.179, "conditions": "at an unlisted temperature", "source": "Liu et al., Journal of Solid State Chemistry, 2013; COD 1562593"}], "calculated": {"the local density approximation": [{"method": "LDA", "program": "our DFT code", "values": {"volume": 17.75, "a": 7.446, "b": 6.28, "c": 6.074}, "minus_measured": {"volume": -1.08, "a": -0.117, "b": -0.168, "c": -0.105}, "volume_above_measured_percent": -5.7, "vCPU_hours": 0.086, "longest_run": "Our DFT code, LDA relaxation (16 atoms, 36 k-points, 6 steps): 23 s on 4 vCPUs (Intel Xeon)"}], "GGAs": [{"method": "AM05", "program": "VASP 6.6.1", "values": {"volume": 18.42, "a": 7.54, "b": 6.367, "c": 6.14}, "minus_measured": {"volume": -0.41, "a": -0.023, "b": -0.081, "c": -0.039}, "volume_above_measured_percent": -2.2}, {"method": "BLYP", "program": "our DFT code", "values": {"volume": 20.1, "a": 7.7, "b": 6.606, "c": 6.321}, "minus_measured": {"volume": 1.27, "a": 0.137, "b": 0.158, "c": 0.142}, "volume_above_measured_percent": 6.7, "vCPU_hours": 0.1, "longest_run": "Our DFT code, BLYP single point (16 atoms, 36 k-points, spin-polarised): 32 s on 4 vCPUs (Intel Xeon)"}, {"method": "PBE", "program": "VASP 6.6.1", "values": {"volume": 19.08, "a": 7.603, "b": 6.458, "c": 6.217}, "minus_measured": {"volume": 0.25, "a": 0.04, "b": 0.01, "c": 0.038}, "volume_above_measured_percent": 1.3}, {"method": "PBE", "program": "our DFT code", "values": {"volume": 19.06, "a": 7.599, "b": 6.459, "c": 6.214}, "minus_measured": {"volume": 0.23, "a": 0.036, "b": 0.011, "c": 0.035}, "volume_above_measured_percent": 1.2, "vCPU_hours": 0.099, "longest_run": "Our DFT code, PBE relaxation (16 atoms, 36 k-points, 6 steps): 24 s on 4 vCPUs (Intel Xeon)"}, {"method": "PBEsol", "program": "our DFT code", "values": {"volume": 18.29, "a": 7.518, "b": 6.347, "c": 6.131}, "minus_measured": {"volume": -0.54, "a": -0.045, "b": -0.101, "c": -0.048}, "volume_above_measured_percent": -2.9, "vCPU_hours": 0.094, "longest_run": "Our DFT code, PBEsol single point (16 atoms, 36 k-points, spin-polarised): 30 s on 4 vCPUs (Intel Xeon)"}, {"method": "PBEsol", "program": "VASP 6.6.1", "values": {"volume": 18.32, "a": 7.527, "b": 6.349, "c": 6.133}, "minus_measured": {"volume": -0.51, "a": -0.036, "b": -0.099, "c": -0.046}, "volume_above_measured_percent": -2.7}, {"method": "revPBE", "program": "our DFT code", "values": {"volume": 19.55, "a": 7.658, "b": 6.522, "c": 6.262}, "minus_measured": {"volume": 0.72, "a": 0.095, "b": 0.074, "c": 0.083}, "volume_above_measured_percent": 3.8, "vCPU_hours": 0.11, "longest_run": "Our DFT code, revPBE single point (16 atoms, 36 k-points, spin-polarised): 27 s on 4 vCPUs (AMD EPYC)"}, {"method": "RPBE", "program": "our DFT code", "values": {"volume": 19.73, "a": 7.676, "b": 6.547, "c": 6.281}, "minus_measured": {"volume": 0.9, "a": 0.113, "b": 0.099, "c": 0.102}, "volume_above_measured_percent": 4.7, "vCPU_hours": 0.11, "longest_run": "Our DFT code, RPBE relaxation (16 atoms, 36 k-points, 6 steps): 37 s on 4 vCPUs (AMD EPYC)"}], "GGAs with dispersion forces": [{"method": "BEEF-vdW", "program": "VASP 6.6.1", "values": {"volume": 19.42, "a": 7.615, "b": 6.519, "c": 6.257}, "minus_measured": {"volume": 0.59, "a": 0.052, "b": 0.071, "c": 0.078}, "volume_above_measured_percent": 3.1}, {"method": "optB86b-vdW", "program": "VASP 6.6.1", "values": {"volume": 18.75, "a": 7.56, "b": 6.412, "c": 6.188}, "minus_measured": {"volume": -0.08, "a": -0.003, "b": -0.036, "c": 0.009}, "volume_above_measured_percent": -0.5}, {"method": "optB88-vdW", "program": "VASP 6.6.1", "values": {"volume": 19.04, "a": 7.587, "b": 6.455, "c": 6.219}, "minus_measured": {"volume": 0.21, "a": 0.024, "b": 0.007, "c": 0.04}, "volume_above_measured_percent": 1.1}, {"method": "PBE+D3", "program": "our DFT code", "values": {"volume": 18.31, "a": 7.499, "b": 6.358, "c": 6.144}, "minus_measured": {"volume": -0.52, "a": -0.064, "b": -0.09, "c": -0.035}, "volume_above_measured_percent": -2.8, "vCPU_hours": 0.093, "longest_run": "Our DFT code, PBE+D3 single point (16 atoms, 36 k-points, spin-polarised): 27 s on 4 vCPUs (AMD EPYC)"}, {"method": "rev-vdW-DF2", "program": "VASP 6.6.1", "values": {"volume": 18.81, "a": 7.566, "b": 6.42, "c": 6.195}, "minus_measured": {"volume": -0.02, "a": 0.003, "b": -0.028, "c": 0.016}, "volume_above_measured_percent": -0.1}, {"method": "revPBE+D3", "program": "our DFT code", "values": {"volume": 17.98, "a": 7.45, "b": 6.309, "c": 6.12}, "minus_measured": {"volume": -0.85, "a": -0.113, "b": -0.139, "c": -0.059}, "volume_above_measured_percent": -4.5, "vCPU_hours": 0.11, "longest_run": "Our DFT code, revPBE+D3 single point with band energies (16 atoms, 36 k-points, bands at 72 k-points): 30 s on 4 vCPUs (Intel Xeon)"}, {"method": "rVV10", "program": "VASP 6.6.1", "values": {"volume": 19.25, "a": 7.613, "b": 6.481, "c": 6.243}, "minus_measured": {"volume": 0.42, "a": 0.05, "b": 0.033, "c": 0.064}, "volume_above_measured_percent": 2.2}, {"method": "vdW-DF-cx", "program": "VASP 6.6.1", "values": {"volume": 18.55, "a": 7.548, "b": 6.379, "c": 6.165}, "minus_measured": {"volume": -0.28, "a": -0.015, "b": -0.069, "c": -0.014}, "volume_above_measured_percent": -1.5}, {"method": "vdW-DF2", "program": "VASP 6.6.1", "values": {"volume": 20.48, "a": 7.718, "b": 6.66, "c": 6.376}, "minus_measured": {"volume": 1.65, "a": 0.155, "b": 0.212, "c": 0.197}, "volume_above_measured_percent": 8.8}, {"method": "vdW-DF3-opt2", "program": "VASP 6.6.1", "values": {"volume": 18.71, "a": 7.554, "b": 6.407, "c": 6.185}, "minus_measured": {"volume": -0.12, "a": -0.009, "b": -0.041, "c": 0.006}, "volume_above_measured_percent": -0.7}], "meta-GGAs": [{"method": "LAK", "program": "VASP 6.6.1", "values": {"volume": 19.32, "a": 7.59, "b": 6.521, "c": 6.244}, "minus_measured": {"volume": 0.49, "a": 0.027, "b": 0.073, "c": 0.065}, "volume_above_measured_percent": 2.6}, {"method": "MS2", "program": "VASP 6.6.1", "values": {"volume": 18.57, "a": 7.536, "b": 6.393, "c": 6.168}, "minus_measured": {"volume": -0.26, "a": -0.027, "b": -0.055, "c": -0.011}, "volume_above_measured_percent": -1.4}, {"method": "OFR2", "program": "VASP 6.6.1", "values": {"volume": 18.37, "a": 7.509, "b": 6.369, "c": 6.146}, "minus_measured": {"volume": -0.46, "a": -0.054, "b": -0.079, "c": -0.033}, "volume_above_measured_percent": -2.5}, {"method": "revTPSS", "program": "VASP 6.6.1", "values": {"volume": 18.68, "a": 7.558, "b": 6.401, "c": 6.177}, "minus_measured": {"volume": -0.15, "a": -0.005, "b": -0.047, "c": -0.002}, "volume_above_measured_percent": -0.8}, {"method": "r²SCAN", "program": "our DFT code", "values": {"volume": 18.63, "a": 7.543, "b": 6.406, "c": 6.17}, "minus_measured": {"volume": -0.2, "a": -0.02, "b": -0.042, "c": -0.009}, "volume_above_measured_percent": -1.1, "vCPU_hours": 0.12, "longest_run": "Our DFT code, r²SCAN single point (16 atoms, 150 k-points): 33 s on 4 vCPUs (Intel Xeon 6975P-C)"}, {"method": "r²SCAN", "program": "VASP 6.6.1", "values": {"volume": 18.59, "a": 7.538, "b": 6.399, "c": 6.166}, "minus_measured": {"volume": -0.24, "a": -0.025, "b": -0.049, "c": -0.013}, "volume_above_measured_percent": -1.3}, {"method": "r²SCAN", "program": "ABINIT 10.8.3", "values": {"volume": 18.67, "a": 7.551, "b": 6.407, "c": 6.173}, "minus_measured": {"volume": -0.16, "a": -0.012, "b": -0.041, "c": -0.006}, "volume_above_measured_percent": -0.9}, {"method": "r²SCAN+D3", "program": "our DFT code", "values": {"volume": 18.32, "a": 7.502, "b": 6.364, "c": 6.138}, "minus_measured": {"volume": -0.51, "a": -0.061, "b": -0.084, "c": -0.041}, "volume_above_measured_percent": -2.7, "vCPU_hours": 0.18, "longest_run": "Our DFT code, r²SCAN+D3 single point (16 atoms, 36 k-points, spin-polarised): 36 s on 4 vCPUs (Intel Xeon)"}, {"method": "r²SCAN+D4", "program": "our DFT code", "values": {"volume": 18.41, "a": 7.513, "b": 6.378, "c": 6.148}, "minus_measured": {"volume": -0.42, "a": -0.05, "b": -0.07, "c": -0.031}, "volume_above_measured_percent": -2.2, "vCPU_hours": 0.15, "longest_run": "Our DFT code, r²SCAN+D4 single point (16 atoms, 36 k-points, spin-polarised): 26 s on 4 vCPUs (AMD EPYC)"}, {"method": "r²SCAN+rVV10", "program": "our DFT code", "values": {"volume": 18.44, "a": 7.518, "b": 6.379, "c": 6.153}, "minus_measured": {"volume": -0.39, "a": -0.045, "b": -0.069, "c": -0.026}, "volume_above_measured_percent": -2.1, "vCPU_hours": 0.23, "longest_run": "Our DFT code, r²SCAN+rVV10 single point (16 atoms, 150 k-points): 63 s on 4 vCPUs (Intel Xeon Platinum 8259CL)"}, {"method": "r²SCAN-L", "program": "VASP 6.6.1", "values": {"volume": 18.65, "a": 7.53, "b": 6.416, "c": 6.177}, "minus_measured": {"volume": -0.18, "a": -0.033, "b": -0.032, "c": -0.002}, "volume_above_measured_percent": -1.0}, {"method": "SCAN", "program": "VASP 6.6.1", "values": {"volume": 18.49, "a": 7.53, "b": 6.382, "c": 6.157}, "minus_measured": {"volume": -0.34, "a": -0.033, "b": -0.066, "c": -0.022}, "volume_above_measured_percent": -1.8}], "hybrid functionals": [{"method": "B3LYP", "program": "our DFT code", "values": {"volume": 19.77, "a": 7.647, "b": 6.583, "c": 6.285}, "minus_measured": {"volume": 0.94, "a": 0.084, "b": 0.135, "c": 0.106}, "volume_above_measured_percent": 5.0, "vCPU_hours": 0.65, "longest_run": "Our DFT code, B3LYP relaxation (16 atoms, 3×3×3 k-mesh, 6 steps): 69 s on 16 vCPUs (AMD EPYC)"}, {"method": "HSE06", "program": "our DFT code", "values": {"volume": 18.98, "a": 7.572, "b": 6.47, "c": 6.198}, "minus_measured": {"volume": 0.15, "a": 0.009, "b": 0.022, "c": 0.019}, "volume_above_measured_percent": 0.8, "vCPU_hours": 0.42, "longest_run": "Our DFT code, r²SCAN single point (16 atoms, 150 k-points): 40 s on 4 vCPUs (Intel Xeon)"}, {"method": "HSE06+D3", "program": "our DFT code", "values": {"volume": 18.16, "a": 7.469, "b": 6.358, "c": 6.12}, "minus_measured": {"volume": -0.67, "a": -0.094, "b": -0.09, "c": -0.059}, "volume_above_measured_percent": -3.6, "vCPU_hours": 0.62, "longest_run": "Our DFT code, r²SCAN+rVV10 single point (16 atoms, 150 k-points): 63 s on 4 vCPUs (Intel Xeon Platinum 8259CL)"}, {"method": "HSEsol", "program": "our DFT code", "values": {"volume": 18.41, "a": 7.519, "b": 6.381, "c": 6.139}, "minus_measured": {"volume": -0.42, "a": -0.044, "b": -0.067, "c": -0.04}, "volume_above_measured_percent": -2.2, "vCPU_hours": 1.3, "longest_run": "Our DFT code, HSEsol relaxation (16 atoms, 3×3×3 k-mesh, 4 steps): 2.6 min on 16 vCPUs (AMD EPYC)"}, {"method": "PBE0", "program": "our DFT code", "values": {"volume": 18.95, "a": 7.571, "b": 6.464, "c": 6.195}, "minus_measured": {"volume": 0.12, "a": 0.008, "b": 0.016, "c": 0.016}, "volume_above_measured_percent": 0.6, "vCPU_hours": 0.49, "longest_run": "Our DFT code, PBE0 relaxation (16 atoms, 3×3×3 k-mesh, 5 steps): 47 s on 16 vCPUs (AMD EPYC)"}, {"method": "r²SCAN0", "program": "our DFT code", "values": {"volume": 18.75, "a": 7.543, "b": 6.442, "c": 6.175}, "minus_measured": {"volume": -0.08, "a": -0.02, "b": -0.006, "c": -0.004}, "volume_above_measured_percent": -0.4, "vCPU_hours": 0.52, "longest_run": "Our DFT code, r²SCAN0 single point with band energies (16 atoms, 36 k-points, bands at 2 k-points): 39 s on 16 vCPUs (Intel Xeon)"}, {"method": "r²SCANh", "program": "our DFT code", "values": {"volume": 18.66, "a": 7.545, "b": 6.414, "c": 6.171}, "minus_measured": {"volume": -0.17, "a": -0.018, "b": -0.034, "c": -0.008}, "volume_above_measured_percent": -0.9, "vCPU_hours": 0.49, "longest_run": "Our DFT code, r²SCANh relaxation (16 atoms, 3×3×3 k-mesh, 4 steps): 40 s on 16 vCPUs (Intel Xeon)"}]}}